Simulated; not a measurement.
{"formula": "CuCl", "space_group": "F-43m", "property": "sound and Debye temperature", "units": {"Debye temperature": "K"}, "notes": ["The starting structure is a measured one from the Crystallography Open Database, with 2 atoms in the primitive cell.", "A method without structure_from relaxed the crystal itself. Its time sums all of its runs on this crystal, with any search of magnetic orders. A method with structure_from starts from that ground state, whose runs its time leaves out, and so does one with relaxed_again_from, which then relaxes the crystal by its own method. Runs on elements and free atoms, which many crystals share, are mostly left out too. Machines differ, so like runs' times can differ severalfold. K-points are counted before symmetry."], "measured": [{"quantity": "Debye temperature", "value": 179, "source": "quoted by Vardeny et al., Physical Review B, 1978"}], "calculated": {"hybrid functionals": [{"method": "B3LYP, from the polycrystal's moduli", "program": "dft", "structure_from": "B3LYP", "calculation": "small strains in a hybrid", "notes": ["The DFT code strained the relaxed crystal in B3LYP. Its stresses are corrected for a coarse k-mesh by runs of r²SCAN."], "values": {"Debye temperature": 214}, "minus_measured": {"Debye temperature": 35}, "vCPU_hours": 0.16, "longest_run": "r²SCAN relaxation in a fixed cell for the elastic constants (2 atoms, 11×11×11 k-mesh, 3 steps): 23 s on 4 vCPUs (Intel Xeon)"}, {"method": "HSE06+D3, from the polycrystal's moduli", "program": "dft", "structure_from": "HSE06+D3", "calculation": "small strains in HSE06", "notes": ["The DFT code strained the relaxed crystal in HSE06+D3. Its stresses are corrected for a coarse k-mesh by runs of r²SCAN+rVV10."], "values": {"Debye temperature": 186}, "minus_measured": {"Debye temperature": 7}, "vCPU_hours": 0.43, "longest_run": "HSE06+D3 relaxation in a fixed cell for the elastic constants (2 atoms, 6×6×6 k-mesh, 3 steps): 58 s on 16 vCPUs (Intel Xeon)"}, {"method": "HSE06, from the polycrystal's moduli", "program": "dft", "structure_from": "HSE06", "calculation": "small strains in HSE06", "notes": ["The DFT code strained the relaxed crystal in HSE06. Its stresses are corrected for a coarse k-mesh by runs of r²SCAN."], "values": {"Debye temperature": 206}, "minus_measured": {"Debye temperature": 27}, "vCPU_hours": 0.22, "longest_run": "r²SCAN relaxation in a fixed cell for the elastic constants (2 atoms, 11×11×11 k-mesh, 3 steps): 24 s on 4 vCPUs (Intel Xeon)"}, {"method": "HSEsol, from the polycrystal's moduli", "program": "dft", "structure_from": "HSEsol", "calculation": "small strains in a hybrid", "notes": ["The DFT code strained the relaxed crystal in HSEsol. Its stresses are corrected for a coarse k-mesh by runs of r²SCAN."], "values": {"Debye temperature": 207}, "minus_measured": {"Debye temperature": 28}, "vCPU_hours": 0.23, "longest_run": "r²SCAN relaxation in a fixed cell for the elastic constants (2 atoms, 11×11×11 k-mesh, 3 steps): 22 s on 4 vCPUs (Intel Xeon)"}, {"method": "PBE0, from the polycrystal's moduli", "program": "dft", "structure_from": "PBE0", "calculation": "small strains in a hybrid", "notes": ["The DFT code strained the relaxed crystal in PBE0. Its stresses are corrected for a coarse k-mesh by runs of r²SCAN."], "values": {"Debye temperature": 205}, "minus_measured": {"Debye temperature": 26}, "vCPU_hours": 0.36, "longest_run": "PBE0 relaxation in a fixed cell for the elastic constants (2 atoms, 6×6×6 k-mesh, 3 steps): 49 s on 16 vCPUs (Intel Xeon)"}, {"method": "r²SCAN0, from the polycrystal's moduli", "program": "dft", "structure_from": "r²SCAN0", "calculation": "small strains in a hybrid", "notes": ["The DFT code strained the relaxed crystal in r²SCAN0. Its stresses are corrected for a coarse k-mesh by runs of r²SCAN."], "values": {"Debye temperature": 192}, "minus_measured": {"Debye temperature": 13}, "vCPU_hours": 0.35, "longest_run": "r²SCAN0 relaxation in a fixed cell for the elastic constants (2 atoms, 6×6×6 k-mesh, 3 steps): 43 s on 16 vCPUs (AMD EPYC)"}, {"method": "r²SCANh, from the polycrystal's moduli", "program": "dft", "structure_from": "r²SCANh", "calculation": "small strains in a hybrid", "notes": ["The DFT code strained the relaxed crystal in r²SCANh. Its stresses are corrected for a coarse k-mesh by runs of r²SCAN."], "values": {"Debye temperature": 186}, "minus_measured": {"Debye temperature": 7}, "vCPU_hours": 0.14, "longest_run": "r²SCAN relaxation in a fixed cell for the elastic constants (2 atoms, 11×11×11 k-mesh, 3 steps): 14 s on 4 vCPUs (AMD EPYC)"}]}}